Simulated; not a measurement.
{"formula": "ScN", "space_group": "Fm-3m", "property": "cell", "units": {"volume": "Å³ per atom", "a": "Å"}, "notes": ["The measured volume is a single paper's, mostly at room temperature, and other papers' can differ from it by 1 or 2%.", "A calculated cell leaves out zero-point and thermal expansion, unless its method names them.", "The starting structure is a measured one from the Crystallography Open Database, with 2 atoms in the primitive cell.", "A method without structure_from relaxed the crystal itself. Its time sums all of its runs on this crystal, with any search of magnetic orders. A method with structure_from starts from that ground state, whose runs its time leaves out, and so does one with relaxed_again_from, which then relaxes the crystal by its own method. Runs on elements and free atoms, which many crystals share, are mostly left out too. Machines differ, so like runs' times can differ severalfold. K-points are counted before symmetry."], "measured": [{"quantity": "volume", "value": 11.39, "conditions": "at an unlisted temperature", "source": "Schuster and Bauer, Journal of the Less-Common Metals 109, 345, 1985; COD 1539297"}, {"quantity": "a", "value": 4.5, "conditions": "at an unlisted temperature", "source": "Schuster and Bauer, Journal of the Less-Common Metals 109, 345, 1985; COD 1539297"}], "calculated": {"learned potentials": [{"method": "MACE-MPA-0 (a learned potential that was trained on PBE), at its own relaxed structure and not DFT's", "program": "UPET 0.3.1; MACE 0.3.16; ASE 3.30", "calculation": "a look by learned potentials", "values": {"volume": 11.51}, "minus_measured": {"volume": 0.12}, "vCPU_hours": 0.21, "longest_run": "The learned potentials MACE-MPA-0, PET-MAD, PET-OMat and PET-OMATPES, relaxation in each (73 atoms): 85 s on 4 vCPUs (Intel Xeon)", "time_is_shared_with": ["PET-MAD", "PET-OMATPES", "PET-OMat"]}, {"method": "PET-MAD (a learned potential that was trained on r²SCAN), at its own relaxed structure and not DFT's", "program": "UPET 0.3.1; MACE 0.3.16; ASE 3.30", "calculation": "a look by learned potentials", "values": {"volume": 11.22}, "minus_measured": {"volume": -0.17}, "vCPU_hours": 0.21, "longest_run": "The learned potentials MACE-MPA-0, PET-MAD, PET-OMat and PET-OMATPES, relaxation in each (73 atoms): 85 s on 4 vCPUs (Intel Xeon)", "time_is_shared_with": ["PET-OMATPES", "PET-OMat", "MACE-MPA-0"]}, {"method": "PET-OMat (a learned potential that was trained on PBE), at its own relaxed structure and not DFT's", "program": "UPET 0.3.1; MACE 0.3.16; ASE 3.30", "calculation": "a look by learned potentials", "values": {"volume": 11.53}, "minus_measured": {"volume": 0.14}, "vCPU_hours": 0.21, "longest_run": "The learned potentials MACE-MPA-0, PET-MAD, PET-OMat and PET-OMATPES, relaxation in each (73 atoms): 85 s on 4 vCPUs (Intel Xeon)", "time_is_shared_with": ["PET-MAD", "PET-OMATPES", "MACE-MPA-0"]}, {"method": "PET-OMATPES (a learned potential that was trained on r²SCAN), at its own relaxed structure and not DFT's", "program": "UPET 0.3.1; MACE 0.3.16; ASE 3.30", "calculation": "a look by learned potentials", "values": {"volume": 11.47}, "minus_measured": {"volume": 0.08}, "vCPU_hours": 0.21, "longest_run": "The learned potentials MACE-MPA-0, PET-MAD, PET-OMat and PET-OMATPES, relaxation in each (73 atoms): 85 s on 4 vCPUs (Intel Xeon)", "time_is_shared_with": ["PET-MAD", "PET-OMat", "MACE-MPA-0"]}], "the local density approximation": [{"method": "LDA", "program": "our DFT code", "values": {"volume": 10.85, "a": 4.427}, "minus_measured": {"volume": -0.54, "a": -0.073}, "volume_above_measured_percent": -4.8, "vCPU_hours": 0.026, "longest_run": "Our DFT code, LDA single point with band energies (2 atoms, 2,000 k-points, bands at 897 k-points): 4 s on 4 vCPUs (AMD EPYC)"}], "GGAs": [{"method": "AM05", "program": "VASP 6.6.1", "values": {"volume": 11.13, "a": 4.466}, "minus_measured": {"volume": -0.26, "a": -0.034}, "volume_above_measured_percent": -2.3}, {"method": "BLYP", "program": "our DFT code", "values": {"volume": 11.79, "a": 4.552}, "minus_measured": {"volume": 0.4, "a": 0.052}, "volume_above_measured_percent": 3.5, "vCPU_hours": 0.02, "longest_run": "Our DFT code, BLYP relaxation (2 atoms, 9×9×9 k-mesh, 5 steps): 3 s on 4 vCPUs (AMD EPYC)"}, {"method": "PBE", "program": "VASP 6.6.1", "values": {"volume": 11.48, "a": 4.511}, "minus_measured": {"volume": 0.09, "a": 0.011}, "volume_above_measured_percent": 0.7}, {"method": "PBE", "program": "our DFT code", "values": {"volume": 11.48, "a": 4.511}, "minus_measured": {"volume": 0.09, "a": 0.011}, "volume_above_measured_percent": 0.8, "vCPU_hours": 0.026, "longest_run": "Our DFT code, PBE relaxation (2 atoms, 16×16×16 k-mesh, 5 steps): 3 s on 4 vCPUs (AMD EPYC)"}, {"method": "PBEsol", "program": "our DFT code", "values": {"volume": 11.13, "a": 4.466}, "minus_measured": {"volume": -0.26, "a": -0.034}, "volume_above_measured_percent": -2.2, "vCPU_hours": 0.027, "longest_run": "Our DFT code, PBEsol single point with band energies (2 atoms, 2,000 k-points, bands at 897 k-points): 4 s on 4 vCPUs (AMD EPYC)"}, {"method": "PBEsol", "program": "VASP 6.6.1", "values": {"volume": 11.13, "a": 4.466}, "minus_measured": {"volume": -0.26, "a": -0.034}, "volume_above_measured_percent": -2.3}, {"method": "revPBE", "program": "our DFT code", "values": {"volume": 11.67, "a": 4.536}, "minus_measured": {"volume": 0.28, "a": 0.036}, "volume_above_measured_percent": 2.4, "vCPU_hours": 0.029, "longest_run": "Our DFT code, revPBE relaxation (2 atoms, 21×21×21 k-mesh, 3 steps): 4 s on 4 vCPUs (AMD EPYC)"}, {"method": "RPBE", "program": "our DFT code", "values": {"volume": 11.74, "a": 4.545}, "minus_measured": {"volume": 0.35, "a": 0.045}, "volume_above_measured_percent": 3.0, "vCPU_hours": 0.022, "longest_run": "Our DFT code, RPBE relaxation (2 atoms, 21×21×21 k-mesh, 3 steps): 4 s on 4 vCPUs (AMD EPYC)"}], "GGAs with dispersion forces": [{"method": "BEEF-vdW", "program": "VASP 6.6.1", "values": {"volume": 11.52, "a": 4.517}, "minus_measured": {"volume": 0.13, "a": 0.017}, "volume_above_measured_percent": 1.1}, {"method": "optB86b-vdW", "program": "VASP 6.6.1", "values": {"volume": 11.29, "a": 4.487}, "minus_measured": {"volume": -0.1, "a": -0.013}, "volume_above_measured_percent": -0.9}, {"method": "optB88-vdW", "program": "VASP 6.6.1", "values": {"volume": 11.39, "a": 4.5}, "minus_measured": {"volume": 0.0, "a": 0.0}, "volume_above_measured_percent": 0.0}, {"method": "PBE+D3", "program": "our DFT code", "values": {"volume": 11.17, "a": 4.471}, "minus_measured": {"volume": -0.22, "a": -0.029}, "volume_above_measured_percent": -1.9, "vCPU_hours": 0.028, "longest_run": "Our DFT code, PBE+D3 relaxation (2 atoms, 21×21×21 k-mesh, 4 steps): 4 s on 4 vCPUs (AMD EPYC)"}, {"method": "rev-vdW-DF2", "program": "VASP 6.6.1", "values": {"volume": 11.3, "a": 4.488}, "minus_measured": {"volume": -0.09, "a": -0.012}, "volume_above_measured_percent": -0.8}, {"method": "revPBE+D3", "program": "our DFT code", "values": {"volume": 11.07, "a": 4.457}, "minus_measured": {"volume": -0.32, "a": -0.043}, "volume_above_measured_percent": -2.8, "vCPU_hours": 0.03, "longest_run": "Our DFT code, revPBE+D3 relaxation (2 atoms, 21×21×21 k-mesh, 4 steps): 4 s on 4 vCPUs (AMD EPYC)"}, {"method": "rVV10", "program": "VASP 6.6.1", "values": {"volume": 11.62, "a": 4.53}, "minus_measured": {"volume": 0.23, "a": 0.03}, "volume_above_measured_percent": 2.0}, {"method": "vdW-DF-cx", "program": "VASP 6.6.1", "values": {"volume": 11.2, "a": 4.475}, "minus_measured": {"volume": -0.19, "a": -0.025}, "volume_above_measured_percent": -1.7}, {"method": "vdW-DF2", "program": "VASP 6.6.1", "values": {"volume": 11.98, "a": 4.576}, "minus_measured": {"volume": 0.59, "a": 0.076}, "volume_above_measured_percent": 5.2}, {"method": "vdW-DF3-opt2", "program": "VASP 6.6.1", "values": {"volume": 11.26, "a": 4.482}, "minus_measured": {"volume": -0.13, "a": -0.018}, "volume_above_measured_percent": -1.2}], "meta-GGAs": [{"method": "LAK", "program": "VASP 6.6.1", "values": {"volume": 11.6, "a": 4.528}, "minus_measured": {"volume": 0.21, "a": 0.028}, "volume_above_measured_percent": 1.9}, {"method": "MS2", "program": "VASP 6.6.1", "values": {"volume": 11.34, "a": 4.494}, "minus_measured": {"volume": -0.05, "a": -0.006}, "volume_above_measured_percent": -0.4}, {"method": "revTPSS", "program": "VASP 6.6.1", "values": {"volume": 11.39, "a": 4.5}, "minus_measured": {"volume": 0.0, "a": 0.0}, "volume_above_measured_percent": 0.0}, {"method": "r²SCAN", "program": "our DFT code", "values": {"volume": 11.38, "a": 4.498}, "minus_measured": {"volume": -0.01, "a": -0.002}, "volume_above_measured_percent": -0.1, "vCPU_hours": 0.019, "longest_run": "Our DFT code, r²SCAN single point with band energies (2 atoms, 10×10×10 k-mesh, bands at 177 k-points): 3 s on 4 vCPUs (AMD EPYC)"}, {"method": "r²SCAN", "program": "VASP 6.6.1", "values": {"volume": 11.37, "a": 4.498}, "minus_measured": {"volume": -0.02, "a": -0.002}, "volume_above_measured_percent": -0.1}, {"method": "r²SCAN", "program": "ABINIT 10.8.3", "values": {"volume": 11.45, "a": 4.508}, "minus_measured": {"volume": 0.06, "a": 0.008}, "volume_above_measured_percent": 0.5}, {"method": "r²SCAN+D3", "program": "our DFT code", "values": {"volume": 11.24, "a": 4.48}, "minus_measured": {"volume": -0.15, "a": -0.02}, "volume_above_measured_percent": -1.3, "vCPU_hours": 0.022, "longest_run": "Our DFT code, r²SCAN+D3 relaxation (2 atoms, 9×9×9 k-mesh, 4 steps): 3 s on 4 vCPUs (AMD EPYC)"}, {"method": "r²SCAN+D4", "program": "our DFT code", "values": {"volume": 11.27, "a": 4.484}, "minus_measured": {"volume": -0.12, "a": -0.016}, "volume_above_measured_percent": -1.1, "vCPU_hours": 0.021, "longest_run": "Our DFT code, r²SCAN+D4 relaxation (2 atoms, 9×9×9 k-mesh, 4 steps): 3 s on 4 vCPUs (AMD EPYC)"}, {"method": "r²SCAN+rVV10", "program": "our DFT code", "values": {"volume": 11.31, "a": 4.489}, "minus_measured": {"volume": -0.08, "a": -0.011}, "volume_above_measured_percent": -0.7, "vCPU_hours": 0.022, "longest_run": "Our DFT code, r²SCAN+rVV10 relaxation (2 atoms, 9×9×9 k-mesh, 4 steps): 3 s on 4 vCPUs (AMD EPYC)"}, {"method": "SCAN", "program": "VASP 6.6.1", "values": {"volume": 11.33, "a": 4.492}, "minus_measured": {"volume": -0.06, "a": -0.008}, "volume_above_measured_percent": -0.5}], "hybrid functionals": [{"method": "B3LYP", "program": "our DFT code", "values": {"volume": 11.56, "a": 4.522}, "minus_measured": {"volume": 0.17, "a": 0.022}, "volume_above_measured_percent": 1.5, "vCPU_hours": 0.11, "longest_run": "Our DFT code, B3LYP single point with band energies (2 atoms, 9×9×9 k-mesh, bands at 1 k-point): 9 s on 16 vCPUs (AMD EPYC)"}, {"method": "HSE06", "program": "our DFT code", "values": {"volume": 11.31, "a": 4.489}, "minus_measured": {"volume": -0.08, "a": -0.011}, "volume_above_measured_percent": -0.7, "vCPU_hours": 0.073, "longest_run": "Our DFT code, HSE06 relaxation (2 atoms, 7×7×7 k-mesh, 5 steps): 7 s on 16 vCPUs (Intel Xeon)"}, {"method": "HSE06", "program": "VASP 6.6.1", "values": {"volume": 11.31, "a": 4.489}, "minus_measured": {"volume": -0.08, "a": -0.011}, "volume_above_measured_percent": -0.7}, {"method": "HSE06+D3", "program": "our DFT code", "values": {"volume": 10.95, "a": 4.442}, "minus_measured": {"volume": -0.44, "a": -0.058}, "volume_above_measured_percent": -3.9, "vCPU_hours": 0.072, "longest_run": "Our DFT code, HSE06 single point with band energies (2 atoms, 9×9×9 k-mesh, bands at 1 k-point): 6 s on 16 vCPUs (Intel Xeon)"}, {"method": "HSEsol", "program": "our DFT code", "values": {"volume": 11.09, "a": 4.46}, "minus_measured": {"volume": -0.3, "a": -0.04}, "volume_above_measured_percent": -2.7, "vCPU_hours": 0.1, "longest_run": "Our DFT code, HSEsol relaxation (2 atoms, 7×7×7 k-mesh, 4 steps): 11 s on 16 vCPUs (AMD EPYC)"}, {"method": "PBE0", "program": "our DFT code", "values": {"volume": 11.3, "a": 4.488}, "minus_measured": {"volume": -0.09, "a": -0.012}, "volume_above_measured_percent": -0.8, "vCPU_hours": 0.099, "longest_run": "Our DFT code, PBE0 relaxation (2 atoms, 7×7×7 k-mesh, 5 steps): 6 s on 16 vCPUs (AMD EPYC)"}, {"method": "r²SCAN0", "program": "our DFT code", "values": {"volume": 11.28, "a": 4.485}, "minus_measured": {"volume": -0.11, "a": -0.015}, "volume_above_measured_percent": -1.0, "vCPU_hours": 0.15, "longest_run": "Our DFT code, r²SCAN0 single point with band energies (2 atoms, 9×9×9 k-mesh, bands at 1 k-point): 17 s on 16 vCPUs (AMD EPYC)"}, {"method": "r²SCANh", "program": "our DFT code", "values": {"volume": 11.34, "a": 4.493}, "minus_measured": {"volume": -0.05, "a": -0.007}, "volume_above_measured_percent": -0.5, "vCPU_hours": 0.094, "longest_run": "Our DFT code, r²SCANh single point with band energies (2 atoms, 9×9×9 k-mesh, bands at 1 k-point): 6 s on 16 vCPUs (AMD EPYC)"}]}, "without_a_value": [{"methods": ["r²SCAN-L in VASP"], "why": "Our set-up doesn't run it."}, {"methods": ["OFR2 in VASP"], "why": "Our set-up doesn't run it."}]}